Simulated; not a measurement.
{"formula": "LaTe3", "space_group": "Cmcm", "property": "Sommerfeld coefficient", "units": {"Sommerfeld coefficient": "mJ/(mol K²)"}, "notes": ["A measured coefficient includes the enhancement of the electrons' mass by phonons and by spin fluctuations.", "A value from a ground state's bands leaves out spin–orbit coupling.", "The starting structure is a calculated one from the Materials Project, with 8 atoms in the primitive cell.", "A method without structure_from relaxed the crystal itself. Its time sums all of its runs on this crystal, with any search of magnetic orders. A method with structure_from starts from that ground state, whose runs its time leaves out, and so does one with relaxed_again_from, which then relaxes the crystal by its own method. Runs on elements and free atoms, which many crystals share, are mostly left out too. Machines differ, so like runs' times can differ severalfold. K-points are counted before symmetry."], "measured": [{"quantity": "Sommerfeld coefficient", "value": 1.1, "conditions": "give or take 0.1, with the Fermi surface partly gapped by charge-density waves, from 1.9 to 3.7 K, from the heat capacity, on a single crystal", "source": "Ru and Fisher, Physical Review B, 2006"}], "calculated": {"the local density approximation": [{"method": "LDA's bands alone, averaged over about 0.1 eV", "program": "our DFT code", "values": {"Sommerfeld coefficient": 2.26}, "minus_measured": {"Sommerfeld coefficient": 1.16}, "vCPU_hours": 0.19, "longest_run": "Our DFT code, LDA relaxation (8 atoms, 144 k-points, 7 steps): 31 s on 4 vCPUs (AMD EPYC)"}], "GGAs": [{"method": "AM05's bands alone, averaged over about 0.1 eV", "program": "VASP 6.6.1", "values": {"Sommerfeld coefficient": 2.09}, "minus_measured": {"Sommerfeld coefficient": 0.99}}, {"method": "BLYP's bands alone, averaged over about 0.1 eV", "program": "our DFT code", "caution": "Some of these results are doubtful; see the notes after them.", "values": {"Sommerfeld coefficient": 2.26}, "minus_measured": {"Sommerfeld coefficient": 1.16}, "vCPU_hours": 0.78, "longest_run": "Our DFT code, BLYP relaxation (8 atoms, 144 k-points, 26 steps): 2.4 min on 4 vCPUs (AMD EPYC)", "notes_on_the_results": {"notes": ["Its relaxation moved far from the starting structure, so its bonding may differ from the real crystal's.", "Its layers, chains or molecules are all but unbound in this functional, so its volume probably depends on where the relaxation stopped."]}}, {"method": "PBE's bands alone, averaged over about 0.1 eV", "program": "our DFT code", "values": {"Sommerfeld coefficient": 2.11}, "minus_measured": {"Sommerfeld coefficient": 1.01}, "vCPU_hours": 0.22, "longest_run": "Our DFT code, PBE relaxation (8 atoms, 144 k-points, 9 steps): 42 s on 4 vCPUs (AMD EPYC)"}, {"method": "PBEsol's bands alone, averaged over about 0.1 eV", "program": "our DFT code", "values": {"Sommerfeld coefficient": 2.19}, "minus_measured": {"Sommerfeld coefficient": 1.09}, "vCPU_hours": 0.2, "longest_run": "Our DFT code, PBEsol relaxation (8 atoms, 144 k-points, 7 steps): 26 s on 4 vCPUs (AMD EPYC)"}, {"method": "revPBE's bands alone, averaged over about 0.1 eV", "program": "our DFT code", "caution": "Some of these results are doubtful; see the notes after them.", "values": {"Sommerfeld coefficient": 2.07}, "minus_measured": {"Sommerfeld coefficient": 0.97}, "vCPU_hours": 0.64, "longest_run": "Our DFT code, revPBE relaxation (8 atoms, 432 k-points, 14 steps): 89 s on 16 vCPUs (AMD EPYC)", "notes_on_the_results": {"notes": ["Its relaxation moved far from the starting structure, so its bonding may differ from the real crystal's.", "Its layers, chains or molecules are all but unbound in this functional, so its volume probably depends on where the relaxation stopped."]}}, {"method": "RPBE's bands alone, averaged over about 0.1 eV", "program": "our DFT code", "caution": "Some of these results are doubtful; see the notes after them.", "values": {"Sommerfeld coefficient": 2.08}, "minus_measured": {"Sommerfeld coefficient": 0.98}, "vCPU_hours": 0.35, "longest_run": "Our DFT code, RPBE relaxation (8 atoms, 144 k-points, 11 steps): 56 s on 4 vCPUs (AMD EPYC)", "notes_on_the_results": {"notes": ["Its relaxation moved far from the starting structure, so its bonding may differ from the real crystal's."]}}], "GGAs with dispersion forces": [{"method": "BEEF-vdW's bands alone, averaged over about 0.1 eV", "program": "VASP 6.6.1", "values": {"Sommerfeld coefficient": 2.33}, "minus_measured": {"Sommerfeld coefficient": 1.23}}, {"method": "optB86b-vdW's bands alone, averaged over about 0.1 eV", "program": "VASP 6.6.1", "values": {"Sommerfeld coefficient": 2.37}, "minus_measured": {"Sommerfeld coefficient": 1.27}}, {"method": "optB88-vdW's bands alone, averaged over about 0.1 eV", "program": "VASP 6.6.1", "values": {"Sommerfeld coefficient": 2.36}, "minus_measured": {"Sommerfeld coefficient": 1.26}}, {"method": "PBE+D3's bands alone, averaged over about 0.1 eV", "program": "our DFT code", "values": {"Sommerfeld coefficient": 2.28}, "minus_measured": {"Sommerfeld coefficient": 1.18}, "vCPU_hours": 0.2, "longest_run": "Our DFT code, PBE+D3 relaxation (8 atoms, 144 k-points, 7 steps): 30 s on 4 vCPUs (AMD EPYC)"}, {"method": "rev-vdW-DF2's bands alone, averaged over about 0.1 eV", "program": "VASP 6.6.1", "values": {"Sommerfeld coefficient": 2.39}, "minus_measured": {"Sommerfeld coefficient": 1.29}}, {"method": "revPBE+D3's bands alone, averaged over about 0.1 eV", "program": "our DFT code", "values": {"Sommerfeld coefficient": 2.39}, "minus_measured": {"Sommerfeld coefficient": 1.29}, "vCPU_hours": 0.2, "longest_run": "Our DFT code, revPBE+D3 relaxation (8 atoms, 144 k-points, 7 steps): 22 s on 4 vCPUs (AMD EPYC)"}, {"method": "rVV10's bands alone, averaged over about 0.1 eV", "program": "VASP 6.6.1", "values": {"Sommerfeld coefficient": 2.47}, "minus_measured": {"Sommerfeld coefficient": 1.37}}, {"method": "vdW-DF-cx's bands alone, averaged over about 0.1 eV", "program": "VASP 6.6.1", "values": {"Sommerfeld coefficient": 2.33}, "minus_measured": {"Sommerfeld coefficient": 1.23}}, {"method": "vdW-DF2's bands alone, averaged over about 0.1 eV", "program": "VASP 6.6.1", "values": {"Sommerfeld coefficient": 2.48}, "minus_measured": {"Sommerfeld coefficient": 1.38}}, {"method": "vdW-DF3-opt2's bands alone, averaged over about 0.1 eV", "program": "VASP 6.6.1", "values": {"Sommerfeld coefficient": 2.41}, "minus_measured": {"Sommerfeld coefficient": 1.31}}], "meta-GGAs": [{"method": "LAK's bands alone, averaged over about 0.1 eV", "program": "VASP 6.6.1", "values": {"Sommerfeld coefficient": 1.87}, "minus_measured": {"Sommerfeld coefficient": 0.77}}, {"method": "MS2's bands alone, averaged over about 0.1 eV", "program": "VASP 6.6.1", "values": {"Sommerfeld coefficient": 1.91}, "minus_measured": {"Sommerfeld coefficient": 0.81}}, {"method": "revTPSS's bands alone, averaged over about 0.1 eV", "program": "VASP 6.6.1", "values": {"Sommerfeld coefficient": 2.17}, "minus_measured": {"Sommerfeld coefficient": 1.07}}, {"method": "r²SCAN's bands alone, averaged over about 0.1 eV", "program": "our DFT code", "values": {"Sommerfeld coefficient": 1.83}, "minus_measured": {"Sommerfeld coefficient": 0.73}, "vCPU_hours": 0.34, "longest_run": "Our DFT code, r²SCAN relaxation (8 atoms, 495 k-points, 7 steps): 24 s on 16 vCPUs (AMD EPYC)"}, {"method": "r²SCAN's bands alone, averaged over about 0.1 eV", "program": "VASP 6.6.1", "values": {"Sommerfeld coefficient": 1.98}, "minus_measured": {"Sommerfeld coefficient": 0.88}}, {"method": "r²SCAN+D3's bands alone, averaged over about 0.1 eV", "program": "our DFT code", "values": {"Sommerfeld coefficient": 1.84}, "minus_measured": {"Sommerfeld coefficient": 0.74}, "vCPU_hours": 0.37, "longest_run": "Our DFT code, r²SCAN+D3 relaxation (8 atoms, 495 k-points, 7 steps): 43 s on 16 vCPUs (Intel Xeon)"}, {"method": "r²SCAN+D4's bands alone, averaged over about 0.1 eV", "program": "our DFT code", "values": {"Sommerfeld coefficient": 1.85}, "minus_measured": {"Sommerfeld coefficient": 0.75}, "vCPU_hours": 0.3, "longest_run": "Our DFT code, r²SCAN+D4 relaxation (8 atoms, 336 k-points, 7 steps): 22 s on 16 vCPUs (Intel Xeon)"}, {"method": "r²SCAN+rVV10's bands alone, averaged over about 0.1 eV", "program": "our DFT code", "values": {"Sommerfeld coefficient": 1.85}, "minus_measured": {"Sommerfeld coefficient": 0.75}, "vCPU_hours": 0.36, "longest_run": "Our DFT code, r²SCAN+rVV10 relaxation (8 atoms, 495 k-points, 7 steps): 30 s on 16 vCPUs (Intel Xeon)"}, {"method": "SCAN's bands alone, averaged over about 0.1 eV", "program": "VASP 6.6.1", "values": {"Sommerfeld coefficient": 1.89}, "minus_measured": {"Sommerfeld coefficient": 0.79}}]}, "without_a_value": [{"methods": ["OFR2 in VASP"], "why": "Our set-up doesn't run it."}]}